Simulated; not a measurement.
{"formula": "PdS2", "space_group": "Pbca", "property": "formation and cohesive energy", "units": {"formation energy": "eV per atom", "cohesive energy": "eV per atom"}, "notes": ["A measured enthalpy of formation is usually for about 298 K, and from the elements in their standard states. It includes zero-point motion and the heat that the compound and its elements take up from 0 K, which a calculated formation energy leaves out.", "The measured volume is a single paper's, mostly at room temperature, and other papers' can differ from it by 1 or 2%.", "The starting structure is a measured one from the Crystallography Open Database, with 12 atoms in the primitive cell.", "A method without structure_from relaxed the crystal itself. Its time sums all of its runs on this crystal, with any search of magnetic orders. A method with structure_from starts from that ground state, whose runs its time leaves out, and so does one with relaxed_again_from, which then relaxes the crystal by its own method. Runs on elements and free atoms, which many crystals share, are mostly left out too. Machines differ, so like runs' times can differ severalfold. K-points are counted before symmetry."], "caution": "Some of these results are doubtful; see the notes after them.", "measured": [{"quantity": "enthalpy of formation", "value": -0.27, "conditions": "give or take 0.044, at 298 K, taken here to be of the form with space group Pbca", "source": "quoted by Hu et al., CALPHAD: Computer Coupling of Phase Diagrams and Thermochemistry, 2010"}, {"quantity": "cohesive energy", "value": 3.49, "conditions": "as an enthalpy, which we made from the first enthalpy of formation above and the elements' measured enthalpies of atomisation at 298 K", "source": "for the elements, Li, A Compendium of Geochemistry, 2000, Table I-2, mostly from the NBS tables of 1982; Cox et al., CODATA Key Values for Thermodynamics, 1989", "remark": "Vibrations, and the free atoms' spin–orbit coupling, usually put such a value below the cohesive energy that is calculated without them, most of all with light or with heavy elements."}], "calculated": {"learned potentials": [{"method": "MACE-MPA-0 (a learned potential that was trained on PBE), at its own relaxed structure and not DFT's", "program": "UPET 0.3.1; MACE 0.3.16; ASE 3.30", "values": {"formation energy": -0.271}, "minus_measured": {"formation energy": -0.001}, "vCPU_hours": 0.4, "longest_run": "The learned potentials MACE-MPA-0, PET-MAD, PET-OMat and PET-OMATPES, relaxation in each (32 atoms): 1.9 min on 4 vCPUs (AMD EPYC)", "time_is_shared_with": ["PET-MAD", "PET-OMATPES"]}, {"method": "PET-MAD (a learned potential that was trained on r²SCAN), at its own relaxed structure and not DFT's", "program": "UPET 0.3.1; MACE 0.3.16; ASE 3.30", "values": {"formation energy": -0.344}, "minus_measured": {"formation energy": -0.074}, "vCPU_hours": 0.4, "longest_run": "The learned potentials MACE-MPA-0, PET-MAD, PET-OMat and PET-OMATPES, relaxation in each (32 atoms): 1.9 min on 4 vCPUs (AMD EPYC)", "time_is_shared_with": ["PET-OMATPES", "MACE-MPA-0"]}, {"method": "PET-OMATPES (a learned potential that was trained on r²SCAN), at its own relaxed structure and not DFT's", "program": "UPET 0.3.1; MACE 0.3.16; ASE 3.30", "values": {"formation energy": -0.344}, "minus_measured": {"formation energy": -0.074}, "vCPU_hours": 0.4, "longest_run": "The learned potentials MACE-MPA-0, PET-MAD, PET-OMat and PET-OMATPES, relaxation in each (32 atoms): 1.9 min on 4 vCPUs (AMD EPYC)", "time_is_shared_with": ["PET-MAD", "MACE-MPA-0"]}], "the local density approximation": [{"method": "LDA", "program": "our DFT code", "notes": ["Its PAW files were made for PBE, and in tests two programs' LDA formation energies typically differed by 0.01 eV per atom, and by 0.02 in oxides."], "values": {"formation energy": -0.367}, "minus_measured": {"formation energy": -0.097}, "volume_above_measured_percent": -7.3, "vCPU_hours": 0.34, "longest_run": "Our DFT code, LDA relaxation (12 atoms, 90 k-points, 8 steps): 32 s on 4 vCPUs (AMD EPYC)"}], "GGAs": [{"method": "BLYP", "program": "our DFT code", "notes": ["Its formation energy is from fcc Pd (space group Fm-3m, ferromagnetic in BLYP, unlike the real metal) and orthorhombic S₈ (space group Fddd)."], "caution": "Some of these results are doubtful; see the notes after them.", "values": {"formation energy": -0.295}, "minus_measured": {"formation energy": -0.025}, "volume_above_measured_percent": 121.5, "vCPU_hours": 0.37, "longest_run": "Our DFT code, BLYP relaxation, unconverged (12 atoms, 72 k-points, 30 steps): 3.1 min on 4 vCPUs (AMD EPYC)"}, {"method": "PBE", "program": "VASP 6.6.1", "notes": ["Its formation energy is from fcc Pd (space group Fm-3m, ferromagnetic in PBE, unlike the real metal) and orthorhombic S₈ (space group Fddd)."], "values": {"formation energy": -0.287}, "minus_measured": {"formation energy": -0.017}, "volume_above_measured_percent": 18.6}, {"method": "PBE", "program": "our DFT code", "values": {"formation energy": -0.29}, "minus_measured": {"formation energy": -0.02}, "volume_above_measured_percent": 18.5, "vCPU_hours": 0.15, "longest_run": "Our DFT code, PBE relaxation (12 atoms, 72 k-points, 13 steps): 62 s on 4 vCPUs (AMD EPYC)"}, {"method": "PBEsol", "program": "our DFT code", "values": {"formation energy": -0.335}, "minus_measured": {"formation energy": -0.065}, "volume_above_measured_percent": -0.6, "vCPU_hours": 0.24, "longest_run": "Our DFT code, PBEsol relaxation (12 atoms, 72 k-points, 11 steps): 51 s on 4 vCPUs (AMD EPYC)"}, {"method": "PBEsol", "program": "VASP 6.6.1", "values": {"formation energy": -0.332}, "minus_measured": {"formation energy": -0.062}, "volume_above_measured_percent": -0.5, "notes_on_the_results": {"notes": ["Its formation energy is from fcc Pd (space group Fm-3m, ferromagnetic in PBEsol, unlike the real metal) and orthorhombic S₈ (space group Fddd)."]}}, {"method": "revPBE", "program": "our DFT code", "caution": "Some of these results are doubtful; see the notes after them.", "values": {"formation energy": -0.258}, "minus_measured": {"formation energy": 0.012}, "volume_above_measured_percent": 83.1, "vCPU_hours": 0.35, "longest_run": "Our DFT code, revPBE relaxation (12 atoms, 72 k-points, 29 steps): 3.2 min on 4 vCPUs (AMD EPYC)", "notes_on_the_results": {"notes": ["Its formation energy is from fcc Pd (space group Fm-3m, ferromagnetic in revPBE, unlike the real metal) and orthorhombic S₈ (space group Fddd)."]}}, {"method": "RPBE", "program": "our DFT code", "notes": ["Its formation energy is from fcc Pd (space group Fm-3m, ferromagnetic in RPBE, unlike the real metal) and orthorhombic S₈ (space group Fddd)."], "caution": "Some of these results are doubtful; see the notes after them.", "values": {"formation energy": -0.256}, "minus_measured": {"formation energy": 0.014}, "volume_above_measured_percent": 62.3, "vCPU_hours": 0.25, "longest_run": "Our DFT code, RPBE relaxation (12 atoms, 72 k-points, 24 steps): 2.5 min on 4 vCPUs (AMD EPYC)"}], "GGAs with dispersion forces": [{"method": "BEEF-vdW", "program": "VASP 6.6.1", "values": {"formation energy": -0.247}, "minus_measured": {"formation energy": 0.023}, "volume_above_measured_percent": 13.0, "notes_on_the_results": {"notes": ["Its formation energy is from fcc Pd (space group Fm-3m, ferromagnetic in BEEF-vdW, unlike the real metal) and orthorhombic S₈ (space group Fddd)."]}}, {"method": "optB86b-vdW", "program": "VASP 6.6.1", "values": {"formation energy": -0.31}, "minus_measured": {"formation energy": -0.04}, "volume_above_measured_percent": 0.6, "notes_on_the_results": {"notes": ["Its formation energy is from fcc Pd (space group Fm-3m, ferromagnetic in optB86b-vdW, unlike the real metal) and orthorhombic S₈ (space group Fddd)."]}}, {"method": "optB88-vdW", "program": "VASP 6.6.1", "values": {"formation energy": -0.317}, "minus_measured": {"formation energy": -0.047}, "volume_above_measured_percent": 3.8, "notes_on_the_results": {"notes": ["Its formation energy is from fcc Pd (space group Fm-3m, ferromagnetic in optB88-vdW, unlike the real metal) and orthorhombic S₈ (space group Fddd)."]}}, {"method": "PBE+D3", "program": "our DFT code", "values": {"formation energy": -0.302}, "minus_measured": {"formation energy": -0.032}, "volume_above_measured_percent": -4.0, "vCPU_hours": 0.37, "longest_run": "Our DFT code, PBE+D3 relaxation (12 atoms, 72 k-points, 13 steps): 59 s on 4 vCPUs (AMD EPYC)"}, {"method": "rev-vdW-DF2", "program": "VASP 6.6.1", "values": {"formation energy": -0.317}, "minus_measured": {"formation energy": -0.047}, "volume_above_measured_percent": 1.0, "notes_on_the_results": {"notes": ["Its formation energy is from fcc Pd (space group Fm-3m, ferromagnetic in rev-vdW-DF2, unlike the real metal) and orthorhombic S₈ (space group Fddd)."]}}, {"method": "revPBE+D3", "program": "our DFT code", "values": {"formation energy": -0.309}, "minus_measured": {"formation energy": -0.039}, "volume_above_measured_percent": -10.4, "vCPU_hours": 0.37, "longest_run": "Our DFT code, revPBE+D3 relaxation (12 atoms, 72 k-points, 13 steps): 59 s on 4 vCPUs (AMD EPYC)"}, {"method": "rVV10", "program": "VASP 6.6.1", "values": {"formation energy": -0.298}, "minus_measured": {"formation energy": -0.028}, "volume_above_measured_percent": 4.5, "notes_on_the_results": {"notes": ["Its formation energy is from fcc Pd (space group Fm-3m, ferromagnetic in rVV10, unlike the real metal) and orthorhombic S₈ (space group Fddd)."]}}, {"method": "vdW-DF-cx", "program": "VASP 6.6.1", "values": {"formation energy": -0.312}, "minus_measured": {"formation energy": -0.042}, "volume_above_measured_percent": -2.4}, {"method": "vdW-DF2", "program": "VASP 6.6.1", "values": {"formation energy": -0.303}, "minus_measured": {"formation energy": -0.033}, "volume_above_measured_percent": 17.1, "notes_on_the_results": {"notes": ["Its formation energy is from fcc Pd (space group Fm-3m, ferromagnetic in vdW-DF2, unlike the real metal) and orthorhombic S₈ (space group Fddd)."]}}, {"method": "vdW-DF3-opt2", "program": "VASP 6.6.1", "values": {"formation energy": -0.325}, "minus_measured": {"formation energy": -0.055}, "volume_above_measured_percent": -0.2, "notes_on_the_results": {"notes": ["Its formation energy is from fcc Pd (space group Fm-3m, ferromagnetic in vdW-DF3-opt2, unlike the real metal) and orthorhombic S₈ (space group Fddd)."]}}, {"method": "BEEF-vdW, with its ensemble's spread", "program": "VASP 6.6.1", "relaxed_again_from": "r²SCAN+rVV10", "uncertainty_of_the_calculation": {"formation energy": 0.06}, "values": {"formation energy": -0.247}, "minus_measured": {"formation energy": 0.023}}], "meta-GGAs": [{"method": "LAK", "program": "VASP 6.6.1", "notes": ["Its formation energy is from fcc Pd (space group Fm-3m, ferromagnetic in LAK, unlike the real metal) and orthorhombic S₈ (space group Fddd)."], "values": {"formation energy": -0.354}, "minus_measured": {"formation energy": -0.084}, "volume_above_measured_percent": 12.4}, {"method": "MS2", "program": "VASP 6.6.1", "values": {"formation energy": -0.261}, "minus_measured": {"formation energy": 0.009}, "volume_above_measured_percent": 7.9, "notes_on_the_results": {"notes": ["Its formation energy is from fcc Pd (space group Fm-3m, ferromagnetic in MS2, unlike the real metal) and orthorhombic S₈ (space group Fddd)."]}}, {"method": "OFR2", "program": "VASP 6.6.1", "notes": ["In our tests this functional took one or more elements, which it isn't run on, to energies that seem too low by over 0.1 eV per atom. A compound could do the same."], "values": {"formation energy": -0.332}, "minus_measured": {"formation energy": -0.062}, "volume_above_measured_percent": 2.2, "notes_on_the_results": {"notes": ["Its formation energy is from fcc Pd (space group Fm-3m, ferromagnetic in OFR2, unlike the real metal) and orthorhombic S₈ (space group Fddd)."]}}, {"method": "revTPSS", "program": "VASP 6.6.1", "notes": ["In our tests this functional took one or more elements, which it isn't run on, to energies that seem too low by over 0.1 eV per atom. A compound could do the same."], "values": {"formation energy": -0.187}, "minus_measured": {"formation energy": 0.083}, "volume_above_measured_percent": 3.9, "notes_on_the_results": {"notes": ["Its formation energy is from fcc Pd (space group Fm-3m, ferromagnetic in revTPSS, unlike the real metal) and orthorhombic S₈ (space group Fddd)."]}}, {"method": "r²SCAN", "program": "our DFT code", "values": {"formation energy": -0.344, "cohesive energy": 3.68}, "minus_measured": {"formation energy": -0.074, "cohesive energy": 0.19}, "volume_above_measured_percent": 5.7, "vCPU_hours": 0.22, "longest_run": "Our DFT code, r²SCAN relaxation (12 atoms, 72 k-points, 9 steps): 71 s on 4 vCPUs (AMD EPYC)", "notes_on_the_results": {"notes": ["Its formation energy is from fcc Pd (space group Fm-3m, ferromagnetic in r²SCAN, unlike the real metal; the moments lower it by about 10 meV per atom) and orthorhombic S₈ (space group Fddd)."]}}, {"method": "r²SCAN", "program": "VASP 6.6.1", "values": {"formation energy": -0.348, "cohesive energy": 3.66}, "minus_measured": {"formation energy": -0.078, "cohesive energy": 0.17}, "volume_above_measured_percent": 5.6, "notes_on_the_results": {"notes": ["Its formation energy is from fcc Pd (space group Fm-3m, ferromagnetic in r²SCAN, unlike the real metal; the moments lower it by about 10 meV per atom) and orthorhombic S₈ (space group Fddd)."]}}, {"method": "r²SCAN", "program": "ABINIT 10.8.3", "values": {"formation energy": -0.34}, "minus_measured": {"formation energy": -0.07}, "volume_above_measured_percent": 6.1, "notes_on_the_results": {"notes": ["Its formation energy is from fcc Pd (space group Fm-3m, ferromagnetic in r²SCAN, unlike the real metal; the moments lower it by about 10 meV per atom) and orthorhombic S₈ (space group Fddd)."]}}, {"method": "r²SCAN+D3", "program": "our DFT code", "values": {"formation energy": -0.342}, "minus_measured": {"formation energy": -0.072}, "volume_above_measured_percent": 0.2, "vCPU_hours": 0.22, "longest_run": "Our DFT code, r²SCAN+D3 relaxation (12 atoms, 72 k-points, 9 steps): 66 s on 4 vCPUs (AMD EPYC)", "notes_on_the_results": {"notes": ["Its formation energy is from fcc Pd (space group Fm-3m, ferromagnetic in r²SCAN+D3, unlike the real metal; the moments lower it by about 10 meV per atom) and orthorhombic S₈ (space group Fddd)."]}}, {"method": "r²SCAN+D4", "program": "our DFT code", "values": {"formation energy": -0.369}, "minus_measured": {"formation energy": -0.099}, "volume_above_measured_percent": 2.0, "vCPU_hours": 0.24, "longest_run": "Our DFT code, r²SCAN+D4 relaxation (12 atoms, 72 k-points, 11 steps): 83 s on 4 vCPUs (AMD EPYC)", "notes_on_the_results": {"notes": ["Its formation energy is from fcc Pd (space group Fm-3m, ferromagnetic in r²SCAN+D4, unlike the real metal; the moments lower it by about 10 meV per atom) and orthorhombic S₈ (space group Fddd)."]}}, {"method": "r²SCAN+rVV10", "program": "our DFT code", "values": {"formation energy": -0.343, "cohesive energy": 3.88}, "minus_measured": {"formation energy": -0.073, "cohesive energy": 0.39}, "volume_above_measured_percent": 0.5, "vCPU_hours": 0.34, "longest_run": "Our DFT code, r²SCAN+rVV10 single point (12 atoms, 36 k-points, spin-polarised): 34 s on 4 vCPUs (Intel Xeon)", "notes_on_the_results": {"notes": ["Its formation energy is from fcc Pd (space group Fm-3m, ferromagnetic in r²SCAN+rVV10, unlike the real metal; the moments lower it by about 10 meV per atom) and orthorhombic S₈ (space group Fddd)."]}}, {"method": "r²SCAN-L", "program": "VASP 6.6.1", "notes": ["In our tests this functional took one or more elements, which it isn't run on, to energies that seem too low by over 0.1 eV per atom. A compound could do the same."], "values": {"formation energy": -0.326}, "minus_measured": {"formation energy": -0.056}, "volume_above_measured_percent": 7.1, "notes_on_the_results": {"notes": ["Its formation energy is from fcc Pd (space group Fm-3m, ferromagnetic in r²SCAN-L, unlike the real metal) and orthorhombic S₈ (space group Fddd)."]}}, {"method": "SCAN", "program": "VASP 6.6.1", "notes": ["Its formation energy is from fcc Pd (space group Fm-3m, ferromagnetic in SCAN, unlike the real metal) and orthorhombic S₈ (space group Fddd)."], "values": {"formation energy": -0.355}, "minus_measured": {"formation energy": -0.085}, "volume_above_measured_percent": 5.0}], "hybrid functionals": [{"method": "B3LYP", "program": "our DFT code", "caution": "Some of these results are doubtful; see the notes after them.", "values": {"formation energy": -0.391}, "minus_measured": {"formation energy": -0.121}, "volume_above_measured_percent": 113.6, "vCPU_hours": 10, "longest_run": "Our DFT code, B3LYP relaxation, unconverged (12 atoms, 32 k-points, 40 steps): 25 min on 16 vCPUs (AMD EPYC)", "notes_on_the_results": {"notes": ["Its formation energy is from fcc Pd (space group Fm-3m, ferromagnetic in the lowest state that our search found in B3LYP, unlike the real metal) and orthorhombic S₈ (space group Fddd)."]}}, {"method": "HSE06", "program": "our DFT code", "notes": ["Its formation energy is from fcc Pd (space group Fm-3m, ferromagnetic in the lowest state that our search found in HSE06, unlike the real metal; the moments lower it by about 50 meV per atom) and orthorhombic S₈ (space group Fddd)."], "values": {"formation energy": -0.402}, "minus_measured": {"formation energy": -0.132}, "volume_above_measured_percent": 16.3, "vCPU_hours": 2.9, "longest_run": "Our DFT code, HSE06 relaxation (12 atoms, 32 k-points, 7 steps): 2.6 min on 16 vCPUs (AMD EPYC)"}, {"method": "HSE06", "program": "VASP 6.6.1", "notes": ["Its formation energy is from fcc Pd (space group Fm-3m, ferromagnetic in the lowest state that our search found in HSE06, unlike the real metal; the moments lower it by about 50 meV per atom) and orthorhombic S₈ (space group Fddd)."], "values": {"formation energy": -0.396}, "minus_measured": {"formation energy": -0.126}, "volume_above_measured_percent": 16.3}, {"method": "HSE06+D3", "program": "our DFT code", "values": {"formation energy": -0.382}, "minus_measured": {"formation energy": -0.112}, "volume_above_measured_percent": -3.3, "vCPU_hours": 2.8, "longest_run": "Our DFT code, HSE06+D3 relaxation (12 atoms, 32 k-points, 7 steps): 2.2 min on 16 vCPUs (AMD EPYC)", "notes_on_the_results": {"notes": ["Its formation energy is from fcc Pd (space group Fm-3m, ferromagnetic in the lowest state that our search found in HSE06+D3, unlike the real metal; the moments lower it by about 50 meV per atom) and orthorhombic S₈ (space group Fddd)."]}}, {"method": "HSEsol", "program": "our DFT code", "values": {"formation energy": -0.432}, "minus_measured": {"formation energy": -0.162}, "volume_above_measured_percent": 2.8, "vCPU_hours": 2.6, "longest_run": "Our DFT code, HSEsol relaxation (12 atoms, 32 k-points, 7 steps): 4.0 min on 16 vCPUs (AMD EPYC)", "notes_on_the_results": {"notes": ["Its formation energy is from fcc Pd (space group Fm-3m, ferromagnetic in the lowest state that our search found in HSEsol, unlike the real metal) and orthorhombic S₈ (space group Fddd)."]}}, {"method": "PBE0", "program": "our DFT code", "values": {"formation energy": -0.413}, "minus_measured": {"formation energy": -0.143}, "volume_above_measured_percent": 15.3, "vCPU_hours": 3.6, "longest_run": "Our DFT code, PBE0 relaxation (12 atoms, 32 k-points, 7 steps): 3.9 min on 16 vCPUs (Intel Xeon)", "notes_on_the_results": {"notes": ["Its formation energy is from fcc Pd (space group Fm-3m, ferromagnetic in the lowest state that our search found in PBE0, unlike the real metal) and orthorhombic S₈ (space group Fddd)."]}}, {"method": "r²SCAN0", "program": "our DFT code", "values": {"formation energy": -0.45}, "minus_measured": {"formation energy": -0.18}, "volume_above_measured_percent": 6.8, "vCPU_hours": 2.8, "longest_run": "Our DFT code, r²SCAN0 relaxation (12 atoms, 32 k-points, 6 steps): 2.7 min on 16 vCPUs (AMD EPYC)", "notes_on_the_results": {"notes": ["Its formation energy is from fcc Pd (space group Fm-3m, ferromagnetic in the lowest state that our search found in r²SCAN0, unlike the real metal) and orthorhombic S₈ (space group Fddd)."]}}, {"method": "r²SCANh", "program": "our DFT code", "values": {"formation energy": -0.385}, "minus_measured": {"formation energy": -0.115}, "volume_above_measured_percent": 6.3, "vCPU_hours": 2.3, "longest_run": "Our DFT code, r²SCANh relaxation (12 atoms, 32 k-points, 6 steps): 2.1 min on 16 vCPUs (AMD EPYC)", "notes_on_the_results": {"notes": ["Its formation energy is from fcc Pd (space group Fm-3m, ferromagnetic in the lowest state that our search found in r²SCANh, unlike the real metal) and orthorhombic S₈ (space group Fddd)."]}}], "the RPA": [{"method": "RPA", "program": "VASP 6.6.1", "structure_from": "r²SCAN+rVV10", "uncertainty_of_the_calculation": {"formation energy": 0.03, "cohesive energy": 0.06}, "notes": ["The RPA's orbitals, r²SCAN's and not PBEsol's, were chosen here partly because they matched measured energies and volumes slightly better, in tests that may have included this crystal."], "values": {"formation energy": -0.3, "cohesive energy": 3.32}, "minus_measured": {"formation energy": -0.03, "cohesive energy": -0.17}}]}, "without_a_value": [{"methods": ["AM05 in VASP"], "why": "It ran, and gave no value of this that we count. Its report says: Elemental S couldn't be calculated in AM05, so there is no formation energy."}, {"methods": ["AFQMC on cohesion"], "why": "Our set-up doesn't run it: This set-up of AFQMC has no energy for a free atom of Pd."}, {"methods": ["diffusion Monte Carlo on cohesion, using Quantum ESPRESSO 7.5 only for DFT steps"], "why": "It gave no result. The calculation failed on PdS₂ in Pbca. It has almost no gap in LDA, whose orbitals this tool takes, and the tool is set up only for a clear one."}], "notes_on_the_results": {"notes_on_several_methods": [{"methods": ["BLYP", "revPBE", "RPBE", "B3LYP"], "note": "Its relaxation moved far from the starting structure, so its bonding may differ from the real crystal's."}, {"methods": ["BLYP", "revPBE", "RPBE", "B3LYP"], "note": "Its layers, chains or molecules are all but unbound in this functional, so its volume probably depends on where the relaxation stopped."}]}}